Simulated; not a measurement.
{"formula": "FePt3", "space_group": "Pm-3m", "property": "formation and cohesive energy", "units": {"formation energy": "eV per atom", "cohesive energy": "eV per atom"}, "notes": ["A measured enthalpy of formation is usually for about 298 K, and from the elements in their standard states. It includes zero-point motion and the heat that the compound and its elements take up from 0 K, which a calculated formation energy leaves out.", "The measured volume is a single paper's, mostly at room temperature, and other papers' can differ from it by 1 or 2%.", "The starting structure is a measured one from the Crystallography Open Database, with 4 atoms in the primitive cell.", "Each ground state has the lowest of a few collinear magnetic orders, which needn't be the real crystal's.", "A method without structure_from relaxed the crystal itself. Its time sums all of its runs on this crystal, with any search of magnetic orders. A method with structure_from starts from that ground state, whose runs its time leaves out, and so does one with relaxed_again_from, which then relaxes the crystal by its own method. Runs on elements and free atoms, which many crystals share, are mostly left out too. Machines differ, so like runs' times can differ severalfold. K-points are counted before symmetry."], "measured": [{"quantity": "enthalpy of formation", "value": -0.214, "conditions": "give or take 0.024, taken here to be of the form with space group Pm-3m", "source": "quoted by Pavlů, thesis, 2015"}, {"quantity": "cohesive energy", "value": 5.68, "conditions": "as an enthalpy, which we made from the first enthalpy of formation above and the elements' measured enthalpies of atomisation at 298 K", "source": "for the elements, McBride et al., NASA Glenn Coefficients for Calculating Thermodynamic Properties of Individual Species, 2002; Li, A Compendium of Geochemistry, 2000, Table I-2, mostly from the NBS tables of 1982", "remark": "Vibrations, and the free atoms' spin–orbit coupling, usually put such a value below the cohesive energy that is calculated without them, most of all with light or with heavy elements."}], "calculated": {"learned potentials": [{"method": "MACE-MPA-0 (a learned potential that was trained on PBE), at its own relaxed structure and not DFT's", "program": "UPET 0.3.1; MACE 0.3.16; ASE 3.30", "values": {"formation energy": -0.207}, "minus_measured": {"formation energy": 0.007}, "vCPU_hours": 0.36, "longest_run": "The learned potentials MACE-MPA-0, PET-MAD, PET-OMat and PET-OMATPES, relaxation in each (20 atoms): 39 s on 4 vCPUs (AMD EPYC)", "time_is_shared_with": ["PET-OMATPES", "PET-OMat"]}, {"method": "PET-OMat (a learned potential that was trained on PBE), at its own relaxed structure and not DFT's", "program": "UPET 0.3.1; MACE 0.3.16; ASE 3.30", "values": {"formation energy": -0.214}, "minus_measured": {"formation energy": 0.0}, "vCPU_hours": 0.36, "longest_run": "The learned potentials MACE-MPA-0, PET-MAD, PET-OMat and PET-OMATPES, relaxation in each (20 atoms): 39 s on 4 vCPUs (AMD EPYC)", "time_is_shared_with": ["PET-OMATPES", "MACE-MPA-0"]}, {"method": "PET-OMATPES (a learned potential that was trained on r²SCAN), at its own relaxed structure and not DFT's", "program": "UPET 0.3.1; MACE 0.3.16; ASE 3.30", "notes": ["In our tests against r²SCAN, PET-OMATPES's formation energies were typically 0.1 eV too high for each Fe (with a scatter of 0.15)."], "values": {"formation energy": -0.291}, "minus_measured": {"formation energy": -0.077}, "vCPU_hours": 0.36, "longest_run": "The learned potentials MACE-MPA-0, PET-MAD, PET-OMat and PET-OMATPES, relaxation in each (20 atoms): 39 s on 4 vCPUs (AMD EPYC)", "time_is_shared_with": ["PET-OMat", "MACE-MPA-0"]}], "the local density approximation": [{"method": "LDA", "program": "our DFT code", "notes": ["Its PAW files were made for PBE, and in tests two programs' LDA formation energies typically differed by 0.01 eV per atom, and by 0.02 in oxides."], "values": {"formation energy": -0.13}, "minus_measured": {"formation energy": 0.084}, "volume_above_measured_percent": -3.2, "magnetic_order": "antiferromagnetic", "vCPU_hours": 0.22, "longest_run": "Our DFT code, LDA single point with band energies (8 atoms, 784 k-points, bands at 198 k-points, spin-polarised): 21 s on 16 vCPUs (Intel Xeon)"}], "GGAs": [{"method": "BLYP", "program": "our DFT code", "values": {"formation energy": -0.213}, "minus_measured": {"formation energy": 0.001}, "volume_above_measured_percent": 9.3, "magnetic_order": "antiferromagnetic", "vCPU_hours": 0.28, "longest_run": "Our DFT code, BLYP single point with band energies (8 atoms, 686 k-points, bands at 183 k-points, spin-polarised): 36 s on 16 vCPUs (AMD EPYC)"}, {"method": "PBE", "program": "our DFT code", "values": {"formation energy": -0.216}, "minus_measured": {"formation energy": -0.002}, "volume_above_measured_percent": 3.2, "magnetic_order": "antiferromagnetic", "vCPU_hours": 0.18, "longest_run": "Our DFT code, PBE single point (8 atoms, 432 k-points, spin-polarised, light settings): 17 s on 4 vCPUs (Intel Xeon)"}, {"method": "PBEsol", "program": "our DFT code", "values": {"formation energy": -0.192}, "minus_measured": {"formation energy": 0.022}, "volume_above_measured_percent": -0.9, "magnetic_order": "antiferromagnetic", "vCPU_hours": 0.19, "longest_run": "Our DFT code, PBEsol single point (8 atoms, 432 k-points, spin-polarised, light settings): 17 s on 4 vCPUs (Intel Xeon)", "notes_on_the_results": {"notes": ["Its formation energy is from hcp Fe (space group P6_3/mmc, antiferromagnetic in PBEsol, unlike the real metal; PBEsol puts this form 37 meV per atom lower than bcc Fe) and fcc Pt (space group Fm-3m)."]}}, {"method": "revPBE", "program": "our DFT code", "values": {"formation energy": -0.231}, "minus_measured": {"formation energy": -0.017}, "volume_above_measured_percent": 4.7, "magnetic_order": "antiferromagnetic", "vCPU_hours": 0.21, "longest_run": "Our DFT code, revPBE single point with band energies (8 atoms, 784 k-points, bands at 194 k-points, spin-polarised): 18 s on 16 vCPUs (AMD EPYC)"}, {"method": "RPBE", "program": "our DFT code", "values": {"formation energy": -0.236}, "minus_measured": {"formation energy": -0.022}, "volume_above_measured_percent": 5.3, "magnetic_order": "antiferromagnetic", "vCPU_hours": 0.29, "longest_run": "Our DFT code, RPBE single point with band energies (8 atoms, 784 k-points, bands at 194 k-points, spin-polarised): 40 s on 16 vCPUs (Intel Xeon)"}], "GGAs with dispersion forces": [{"method": "BEEF-vdW", "program": "VASP 6.6.1", "values": {"formation energy": -0.213}, "minus_measured": {"formation energy": 0.001}, "volume_above_measured_percent": 5.5, "magnetic_order": "antiferromagnetic", "notes_on_the_results": {"notes": ["Its formation energy is from ferromagnetic bcc Fe (space group Im-3m) and fcc Pt (space group Fm-3m, ferromagnetic in BEEF-vdW, unlike the real metal)."]}}, {"method": "PBE+D3", "program": "our DFT code", "values": {"formation energy": -0.197}, "minus_measured": {"formation energy": 0.017}, "volume_above_measured_percent": 0.1, "magnetic_order": "antiferromagnetic", "vCPU_hours": 0.18, "longest_run": "Our DFT code, PBE+D3 relaxation (4 atoms, 3,456 k-points, spin-polarised, 4 steps): 14 s on 4 vCPUs (AMD EPYC)"}, {"method": "revPBE+D3", "program": "our DFT code", "values": {"formation energy": -0.195}, "minus_measured": {"formation energy": 0.019}, "volume_above_measured_percent": -1.3, "magnetic_order": "antiferromagnetic", "vCPU_hours": 0.17, "longest_run": "Our DFT code, revPBE+D3 single point (8 atoms, 784 k-points, spin-polarised): 14 s on 4 vCPUs (AMD EPYC)"}, {"method": "vdW-DF-cx", "program": "VASP 6.6.1", "values": {"formation energy": -0.2}, "minus_measured": {"formation energy": 0.014}, "volume_above_measured_percent": 0.0, "magnetic_order": "antiferromagnetic"}, {"method": "BEEF-vdW, with its ensemble's spread", "program": "VASP 6.6.1", "relaxed_again_from": "r²SCAN", "magnetic_order_of_its_ground_state": "antiferromagnetic", "uncertainty_of_the_calculation": {"formation energy": 0.09}, "values": {"formation energy": -0.213}, "minus_measured": {"formation energy": 0.001}}], "meta-GGAs": [{"method": "LAK", "program": "VASP 6.6.1", "values": {"formation energy": -0.317}, "minus_measured": {"formation energy": -0.103}, "volume_above_measured_percent": 6.8, "magnetic_order": "ferromagnetic", "notes_on_the_results": {"notes": ["Its formation energy is from ferromagnetic bcc Fe (space group Im-3m) and fcc Pt (space group Fm-3m, ferromagnetic in LAK, unlike the real metal)."]}}, {"method": "MS2", "program": "VASP 6.6.1", "notes": ["In our tests on magnetic metals, MS2's runs in VASP on one structure settled in states up to 0.17 eV per atom apart."], "values": {"formation energy": -0.251}, "minus_measured": {"formation energy": -0.037}, "volume_above_measured_percent": -0.8, "magnetic_order": "antiferromagnetic"}, {"method": "revTPSS", "program": "VASP 6.6.1", "notes": ["In our tests this functional took one or more elements, which it isn't run on, to energies that seem too low by over 0.1 eV per atom. A compound could do the same."], "values": {"formation energy": -0.209}, "minus_measured": {"formation energy": 0.005}, "volume_above_measured_percent": -0.6, "magnetic_order": "antiferromagnetic"}, {"method": "r²SCAN", "program": "our DFT code", "values": {"formation energy": -0.299, "cohesive energy": 5.73}, "minus_measured": {"formation energy": -0.085, "cohesive energy": 0.05}, "volume_above_measured_percent": 1.6, "magnetic_order": "antiferromagnetic", "vCPU_hours": 1.2, "longest_run": "Our DFT code, r²SCAN single point (16 atoms, 864 k-points, spin-polarised): 81 s on 16 vCPUs (Intel Xeon)"}, {"method": "r²SCAN", "program": "VASP 6.6.1", "values": {"formation energy": -0.298, "cohesive energy": 5.71}, "minus_measured": {"formation energy": -0.084, "cohesive energy": 0.03}, "volume_above_measured_percent": 1.6, "magnetic_order": "antiferromagnetic"}, {"method": "r²SCAN", "program": "ABINIT 10.8.3", "values": {"formation energy": -0.296}, "minus_measured": {"formation energy": -0.082}, "volume_above_measured_percent": 2.2, "magnetic_order": "antiferromagnetic"}, {"method": "r²SCAN+D3", "program": "our DFT code", "values": {"formation energy": -0.291}, "minus_measured": {"formation energy": -0.077}, "volume_above_measured_percent": 0.2, "magnetic_order": "antiferromagnetic", "vCPU_hours": 2.3, "longest_run": "Our DFT code, r²SCAN+D3 single point (16 atoms, 864 k-points, spin-polarised): 3.6 min on 16 vCPUs (Intel Xeon)"}, {"method": "r²SCAN+D4", "program": "our DFT code", "values": {"formation energy": -0.295}, "minus_measured": {"formation energy": -0.081}, "volume_above_measured_percent": 0.8, "magnetic_order": "antiferromagnetic", "vCPU_hours": 1.8, "longest_run": "Our DFT code, r²SCAN+D4 single point (16 atoms, 864 k-points, spin-polarised): 3.0 min on 16 vCPUs (Intel Xeon)"}, {"method": "r²SCAN+rVV10", "program": "our DFT code", "values": {"formation energy": -0.294, "cohesive energy": 6.12}, "minus_measured": {"formation energy": -0.08, "cohesive energy": 0.44}, "volume_above_measured_percent": 0.5, "magnetic_order": "antiferromagnetic", "vCPU_hours": 1.9, "longest_run": "Our DFT code, r²SCAN+rVV10 relaxation (16 atoms, 864 k-points, spin-polarised, 4 steps): 1.8 min on 16 vCPUs (AMD EPYC)"}, {"method": "r²SCAN+rVV10, corrected for spin–orbit coupling", "program": "our DFT code", "structure_from": "r²SCAN+rVV10", "spin_orbit_shift_from": {"formation energy": "r²SCAN+rVV10+SOC in our DFT code", "cohesive energy": "r²SCAN+rVV10+SOC in our DFT code"}, "values": {"formation energy": -0.275, "cohesive energy": 5.68}, "minus_measured": {"formation energy": -0.061, "cohesive energy": 0.0}, "vCPU_hours": 1.5, "longest_run": "Our DFT code, r²SCAN+rVV10+SOC single point with density of states (8 atoms, 216 k-points, 1,728-point k-mesh for the density of states): 5.5 min on 16 vCPUs (Intel Xeon)"}, {"method": "r²SCAN, corrected for spin–orbit coupling", "program": "our DFT code", "structure_from": "r²SCAN", "spin_orbit_shift_from": {"formation energy": "r²SCAN+SOC in our DFT code", "cohesive energy": "r²SCAN+SOC in our DFT code"}, "values": {"formation energy": -0.28, "cohesive energy": 5.29}, "minus_measured": {"formation energy": -0.066, "cohesive energy": -0.39}, "vCPU_hours": 0.54, "longest_run": "Our DFT code, r²SCAN+SOC single point with density of states (8 atoms, 144 k-points, 1,152-point k-mesh for the density of states): 2.0 min on 16 vCPUs (Intel Xeon)"}], "hybrid functionals": [{"method": "B3LYP", "program": "our DFT code", "values": {"formation energy": -0.388}, "minus_measured": {"formation energy": -0.174}, "volume_above_measured_percent": 7.2, "magnetic_order": "ferromagnetic", "vCPU_hours": 12, "longest_run": "Our DFT code, B3LYP relaxation (8 atoms, 216 k-points, spin-polarised, 6 steps): 20 min on 16 vCPUs (Intel Xeon)", "notes_on_the_results": {"notes": ["Its formation energy is from ferromagnetic bcc Fe (space group Im-3m) and fcc Pt (space group Fm-3m, ferromagnetic in the lowest state that our search found in B3LYP, unlike the real metal)."]}}, {"method": "HSE06", "program": "our DFT code", "values": {"formation energy": -0.442}, "minus_measured": {"formation energy": -0.228}, "volume_above_measured_percent": 2.2, "magnetic_order": "ferromagnetic", "vCPU_hours": 6.2, "longest_run": "Our DFT code, HSE06 relaxation (8 atoms, 216 k-points, spin-polarised, 4 steps): 7.1 min on 16 vCPUs (AMD EPYC)", "notes_on_the_results": {"notes": ["Its formation energy is from ferromagnetic bcc Fe (space group Im-3m) and fcc Pt (space group Fm-3m, ferromagnetic in the lowest state that our search found in HSE06, unlike the real metal; the moments lower it by about 40 meV per atom)."]}}, {"method": "HSE06+D3", "program": "our DFT code", "values": {"formation energy": -0.414}, "minus_measured": {"formation energy": -0.2}, "volume_above_measured_percent": -1.6, "magnetic_order": "ferromagnetic", "vCPU_hours": 5.9, "longest_run": "Our DFT code, HSE06+D3 relaxation (8 atoms, 216 k-points, spin-polarised, 5 steps): 5.8 min on 16 vCPUs (AMD EPYC)", "notes_on_the_results": {"notes": ["Its formation energy is from ferromagnetic bcc Fe (space group Im-3m) and fcc Pt (space group Fm-3m, ferromagnetic in the lowest state that our search found in HSE06+D3, unlike the real metal; the moments lower it by about 40 meV per atom)."]}}, {"method": "HSEsol", "program": "our DFT code", "values": {"formation energy": -0.429}, "minus_measured": {"formation energy": -0.215}, "volume_above_measured_percent": -0.3, "magnetic_order": "ferromagnetic", "vCPU_hours": 9.7, "longest_run": "Our DFT code, HSEsol relaxation (8 atoms, 216 k-points, spin-polarised, 5 steps): 17 min on 16 vCPUs (Intel Xeon)", "notes_on_the_results": {"notes": ["Its formation energy is from ferromagnetic bcc Fe (space group Im-3m) and fcc Pt (space group Fm-3m, ferromagnetic in the lowest state that our search found in HSEsol, unlike the real metal)."]}}, {"method": "PBE0", "program": "our DFT code", "values": {"formation energy": -0.457}, "minus_measured": {"formation energy": -0.243}, "volume_above_measured_percent": 2.3, "magnetic_order": "ferromagnetic", "vCPU_hours": 9.1, "longest_run": "Our DFT code, PBE0 relaxation (4 atoms, 432 k-points, spin-polarised, 4 steps): 8.6 min on 16 vCPUs (Intel Xeon)", "notes_on_the_results": {"notes": ["Its formation energy is from ferromagnetic bcc Fe (space group Im-3m) and fcc Pt (space group Fm-3m, ferromagnetic in the lowest state that our search found in PBE0, unlike the real metal)."]}}, {"method": "r²SCAN0", "program": "our DFT code", "values": {"formation energy": -0.528}, "minus_measured": {"formation energy": -0.314}, "volume_above_measured_percent": 1.2, "magnetic_order": "ferromagnetic", "vCPU_hours": 11, "longest_run": "Our DFT code, r²SCAN0 relaxation (8 atoms, 216 k-points, spin-polarised, 4 steps): 16 min on 16 vCPUs (Intel Xeon)", "notes_on_the_results": {"notes": ["Its formation energy is from ferromagnetic bcc Fe (space group Im-3m) and fcc Pt (space group Fm-3m, ferromagnetic in the lowest state that our search found in r²SCAN0, unlike the real metal)."]}}, {"method": "r²SCANh", "program": "our DFT code", "values": {"formation energy": -0.382}, "minus_measured": {"formation energy": -0.168}, "volume_above_measured_percent": 1.8, "magnetic_order": "ferromagnetic", "vCPU_hours": 8.8, "longest_run": "Our DFT code, r²SCANh relaxation (8 atoms, 216 k-points, spin-polarised, 5 steps): 11 min on 16 vCPUs (Intel Xeon)", "notes_on_the_results": {"notes": ["Its formation energy is from ferromagnetic bcc Fe (space group Im-3m) and fcc Pt (space group Fm-3m, ferromagnetic in the lowest state that our search found in r²SCANh, unlike the real metal)."]}}, {"method": "HSE06, corrected for spin–orbit coupling", "program": "our DFT code", "structure_from": "HSE06", "spin_orbit_shift_from": {"formation energy": "r²SCAN+SOC in our DFT code"}, "values": {"formation energy": -0.424}, "minus_measured": {"formation energy": -0.21}, "vCPU_hours": 0.32, "longest_run": "Our DFT code, r²SCAN+SOC single point with density of states (4 atoms, 2,916 k-points): 72 s on 16 vCPUs (AMD EPYC)", "notes_on_the_results": {"notes": ["Its formation energy is from ferromagnetic bcc Fe (space group Im-3m) and fcc Pt (space group Fm-3m, ferromagnetic in the lowest state that our search found in HSE06, unlike the real metal; the moments lower it by about 40 meV per atom)."]}}]}, "without_a_value": [{"methods": ["AM05 in VASP", "vdW-DF2 in VASP", "rev-vdW-DF2 in VASP", "optB86b-vdW in VASP", "optB88-vdW in VASP", "vdW-DF3-opt2 in VASP", "rVV10 in VASP", "PBEsol in VASP", "PBE in VASP"], "why": "It gave no result. The electrons settled in another state when the bands were calculated."}, {"methods": ["PBE+U in our DFT code"], "why": "Our set-up doesn't run it: PBE+U's Hubbard U and elements' energies were fitted to oxides, and don't hold in an alloy."}, {"methods": ["SCAN in VASP"], "why": "Our set-up doesn't run it."}, {"methods": ["AFQMC on cohesion, on r²SCAN in our DFT code"], "why": "Our set-up doesn't run it: As it's set up here, AFQMC walks closed shells at one k-point, so it takes only an insulator without moments, and this crystal isn't one."}, {"methods": ["diffusion Monte Carlo on cohesion, on r²SCAN in our DFT code"], "why": "Our set-up doesn't run it: As it's set up here, diffusion Monte Carlo takes only an insulator without moments, and this crystal isn't one."}]}